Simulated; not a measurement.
{"formula": "GaP", "space_group": "F-43m", "property": "thermal expansion", "units": {"linear thermal expansion": "10⁻⁶/K"}, "notes": ["The starting structure is a measured one from the Crystallography Open Database, with 2 atoms in the primitive cell.", "A method without structure_from relaxed the crystal itself. Its time sums all of its runs on this crystal, with any search of magnetic orders. A method with structure_from starts from that ground state, whose runs its time leaves out, and so does one with relaxed_again_from, which then relaxes the crystal by its own method. Runs on elements and free atoms, which many crystals share, are mostly left out too. Machines differ, so like runs' times can differ severalfold. K-points are counted before symmetry."], "notes_on_several_methods": [{"methods": "all", "note": "This first-order formula was chosen here over the full quasi-harmonic one because it matched measured expansions better, and this crystal may have been among those compared."}], "measured": [{"quantity": "linear thermal expansion", "value": 4.89, "conditions": "at 300 K", "source": "quoted by Adachi, Properties of Semiconductor Alloys, 2009"}], "calculated": {"learned potentials": [{"method": "PET-MAD, quasi-harmonic to first order, on a structure that the potential relaxed and DFT didn't, at 300 K", "program": "the learned potential PET-MAD", "relaxed_again_from": "r²SCAN", "calculation": "quasi-harmonic phonons in a learned potential", "values": {"linear thermal expansion": 6.25}, "minus_measured": {"linear thermal expansion": 1.36}, "vCPU_hours": 0.038, "longest_run": "The learned potential PET-MAD, relaxation, and quasi-harmonic phonons in supercells (2-atom unit cell): 25 s on 4 vCPUs (Intel Xeon)"}, {"method": "PET-OMAD, quasi-harmonic to first order, on a structure that the potential relaxed and DFT didn't, at 300 K", "program": "the learned potential PET-OMAD", "relaxed_again_from": "r²SCAN", "calculation": "quasi-harmonic phonons in a learned potential", "values": {"linear thermal expansion": 4.96}, "minus_measured": {"linear thermal expansion": 0.07}, "vCPU_hours": 0.038, "longest_run": "The learned potential PET-OMAD, relaxation, and quasi-harmonic phonons in supercells (2-atom unit cell): 26 s on 4 vCPUs (AMD EPYC)"}, {"method": "PET-OMat, quasi-harmonic to first order, on a structure that the potential relaxed and DFT didn't, at 300 K", "program": "the learned potential PET-OMat", "relaxed_again_from": "r²SCAN", "calculation": "quasi-harmonic phonons in a learned potential", "values": {"linear thermal expansion": 5.8}, "minus_measured": {"linear thermal expansion": 0.91}, "vCPU_hours": 0.034, "longest_run": "The learned potential PET-OMat, relaxation, and quasi-harmonic phonons in supercells (2-atom unit cell): 22 s on 4 vCPUs (AMD EPYC)"}], "GGAs": [{"method": "PBEsol, quasi-harmonic to first order, at 300 K, on the crystal relaxed again in that", "program": "The DFT code; the learned potential PET-OMAD; the learned potential PET-MAD; the learned potential PET-OMat", "relaxed_again_from": "r²SCAN", "calculation": "quasi-harmonic phonons", "notes": ["Learned potentials only chose its wavevectors and screened its stability."], "values": {"linear thermal expansion": 5.06}, "minus_measured": {"linear thermal expansion": 0.17}, "vCPU_hours": 0.9, "longest_run": "PBEsol single point (12 atoms, 112 k-points): 32 s on 4 vCPUs (Intel Xeon)"}], "meta-GGAs": [{"method": "r²SCAN, quasi-harmonic to first order, at 300 K", "program": "The DFT code; the learned potential PET-OMAD; the learned potential PET-MAD; the learned potential PET-OMat", "structure_from": "r²SCAN", "calculation": "quasi-harmonic phonons", "notes": ["Learned potentials only chose its wavevectors and screened its stability."], "values": {"linear thermal expansion": 5.23}, "minus_measured": {"linear thermal expansion": 0.34}, "vCPU_hours": 2.2, "longest_run": "r²SCAN single point (12 atoms, 108 k-points, 535 eV cutoff): 62 s on 4 vCPUs (Intel Xeon)"}]}}